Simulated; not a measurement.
{"formula": "LiIO3", "space_group": "P6_3", "property": "permittivity and refractive index", "units": {}, "notes": ["A static permittivity can change greatly with temperature where a phonon is soft.", "An index that is measured with visible or near-infrared light lies above its long-wavelength limit, and the more so the nearer the light is to the gap.", "The starting structure is a measured one from the Crystallography Open Database, with 10 atoms in the primitive cell.", "A method without structure_from relaxed the crystal itself. Its time sums all of its runs on this crystal, with any search of magnetic orders. A method with structure_from starts from that ground state, whose runs its time leaves out, and so does one with relaxed_again_from, which then relaxes the crystal by its own method. Runs on elements and free atoms, which many crystals share, are mostly left out too. Machines differ, so like runs' times can differ severalfold. K-points are counted before symmetry."], "notes_on_several_methods": [{"methods": ["B3LYP", "HSE06", "HSE06+D3", "HSEsol", "PBE0", "r²SCAN0", "r²SCANh"], "note": "The force constants come from a coarser k-mesh than usual, and are corrected by the change that r²SCAN shows between the two."}], "measured": [{"quantity": "static permittivity along c", "value": 6.4, "conditions": "along c, by dielectric measurement at gigahertz frequencies", "source": "quoted by Van Troeye et al., Optical Materials, 2014"}, {"quantity": "static permittivity in the basal plane", "value": 8.2, "conditions": "in the basal plane, by dielectric measurement at gigahertz frequencies", "source": "quoted by Van Troeye et al., Optical Materials, 2014"}, {"quantity": "refractive index along c", "value": 1.719, "conditions": "for light of 1,060 nm polarised along c", "source": "quoted by Nie, arXiv:0704.2323, 2007"}, {"quantity": "refractive index in the basal plane", "value": 1.86, "conditions": "for light of 1,060 nm polarised in the basal plane", "source": "quoted by Nie, arXiv:0704.2323, 2007"}], "calculated": {"the local density approximation": [{"method": "LDA", "program": "our DFT code", "structure_from": "LDA", "calculation": "the dielectric response", "qualified_as": {"refractive index along c": "of the electrons alone, at long wavelengths; not at the measured wavelength", "refractive index in the basal plane": "of the electrons alone, at long wavelengths; not at the measured wavelength"}, "values": {"static permittivity along c": 8.41, "static permittivity in the basal plane": 10.3, "refractive index along c": 2.0, "refractive index in the basal plane": 2.13}, "minus_measured": {"static permittivity along c": 2.01, "static permittivity in the basal plane": 2.1}, "vCPU_hours": 0.22, "longest_run": "Our DFT code, LDA DFPT Γ-point phonons, permittivity and Born charges with their ground state (10 atoms, 5×5×5 k-mesh, 6×6×6 k-mesh for the field's response in a reduced basis, 10×10×10 k-mesh for the sum of the electric susceptibility): 49 s on 16 vCPUs (Intel Xeon)"}], "GGAs": [{"method": "BLYP", "program": "our DFT code", "structure_from": "BLYP", "calculation": "the dielectric response", "qualified_as": {"refractive index along c": "of the electrons alone, at long wavelengths; not at the measured wavelength", "refractive index in the basal plane": "of the electrons alone, at long wavelengths; not at the measured wavelength"}, "values": {"static permittivity along c": 6.97, "static permittivity in the basal plane": 8.62, "refractive index along c": 1.74, "refractive index in the basal plane": 1.89}, "minus_measured": {"static permittivity along c": 0.57, "static permittivity in the basal plane": 0.42}, "vCPU_hours": 0.14, "longest_run": "Our DFT code, BLYP DFPT Γ-point phonons, permittivity and Born charges with their ground state (10 atoms, 80 k-points, 96-point k-mesh for the field's response in a reduced basis, 384-point k-mesh for the sum of the electric susceptibility): 2.2 min on 4 vCPUs (Intel Xeon)"}, {"method": "PBE", "program": "our DFT code", "structure_from": "PBE", "calculation": "the dielectric response", "qualified_as": {"refractive index along c": "of the electrons alone, at long wavelengths; not at the measured wavelength", "refractive index in the basal plane": "of the electrons alone, at long wavelengths; not at the measured wavelength"}, "values": {"static permittivity along c": 6.86, "static permittivity in the basal plane": 9.0, "refractive index along c": 1.8, "refractive index in the basal plane": 1.94}, "minus_measured": {"static permittivity along c": 0.46, "static permittivity in the basal plane": 0.8}, "vCPU_hours": 0.14, "longest_run": "Our DFT code, PBE DFPT Γ-point phonons, permittivity and Born charges with their ground state (10 atoms, 80 k-points, 96-point k-mesh for the field's response in a reduced basis, 384-point k-mesh for the sum of the electric susceptibility): 2.0 min on 4 vCPUs (Intel Xeon)"}, {"method": "PBEsol", "program": "our DFT code", "structure_from": "PBEsol", "calculation": "the dielectric response", "qualified_as": {"refractive index along c": "of the electrons alone, at long wavelengths; not at the measured wavelength", "refractive index in the basal plane": "of the electrons alone, at long wavelengths; not at the measured wavelength"}, "values": {"static permittivity along c": 7.5, "static permittivity in the basal plane": 9.56, "refractive index along c": 1.92, "refractive index in the basal plane": 2.05}, "minus_measured": {"static permittivity along c": 1.1, "static permittivity in the basal plane": 1.36}, "vCPU_hours": 0.52, "longest_run": "Our DFT code, PBEsol DFPT Γ-point phonons, permittivity and Born charges with their ground state (10 atoms, 5×5×5 k-mesh, 6×6×6 k-mesh for the field's response in a reduced basis, 10×10×10 k-mesh for the sum of the electric susceptibility): 1.9 min on 16 vCPUs (Intel Xeon)"}, {"method": "PBEsol, on the structure from r²SCAN, of the electrons alone, at long wavelengths", "program": "our DFT code", "structure_from": "r²SCAN", "calculation": "the electrons' response", "qualified_as": {"refractive index along c": "not at the measured wavelength", "refractive index in the basal plane": "not at the measured wavelength"}, "values": {"refractive index along c": 1.83, "refractive index in the basal plane": 1.97}, "vCPU_hours": 0.07, "longest_run": "Our DFT code, PBEsol DFPT permittivity and Born charges with their ground state (10 atoms, 5×5×5 k-mesh): 60 s on 4 vCPUs (Intel Xeon)"}, {"method": "revPBE", "program": "our DFT code", "structure_from": "revPBE", "calculation": "the dielectric response", "qualified_as": {"refractive index along c": "of the electrons alone, at long wavelengths; not at the measured wavelength", "refractive index in the basal plane": "of the electrons alone, at long wavelengths; not at the measured wavelength"}, "values": {"static permittivity along c": 6.51, "static permittivity in the basal plane": 8.29, "refractive index along c": 1.68, "refractive index in the basal plane": 1.83}, "minus_measured": {"static permittivity along c": 0.11, "static permittivity in the basal plane": 0.09}, "vCPU_hours": 0.14, "longest_run": "Our DFT code, revPBE DFPT Γ-point phonons, permittivity and Born charges with their ground state (10 atoms, 4×4×4 k-mesh, 4×4×4 k-mesh for the field's response in a reduced basis, 6×6×6 k-mesh for the sum of the electric susceptibility): 2.1 min on 4 vCPUs (Intel Xeon)"}, {"method": "RPBE", "program": "our DFT code", "structure_from": "RPBE", "calculation": "the dielectric response", "qualified_as": {"refractive index along c": "of the electrons alone, at long wavelengths; not at the measured wavelength", "refractive index in the basal plane": "of the electrons alone, at long wavelengths; not at the measured wavelength"}, "caution": "Some of these results are doubtful; see the notes after them.", "values": {"static permittivity along c": 6.43, "static permittivity in the basal plane": 7.93, "refractive index along c": 1.65, "refractive index in the basal plane": 1.8}, "minus_measured": {"static permittivity along c": 0.03, "static permittivity in the basal plane": -0.27}, "vCPU_hours": 0.14, "longest_run": "Our DFT code, RPBE DFPT Γ-point phonons, permittivity and Born charges with their ground state (10 atoms, 4×4×4 k-mesh, 4×4×4 k-mesh for the field's response in a reduced basis, 6×6×6 k-mesh for the sum of the electric susceptibility): 2.0 min on 4 vCPUs (Intel Xeon)", "notes_on_the_results": {"notes": ["The lowest frequency is too near zero to tell whether the crystal would distort, since for such a vibration a real one under 20 cm⁻¹ can't be told from an imaginary one."]}}], "GGAs with dispersion forces": [{"method": "PBE+D3", "program": "our DFT code", "structure_from": "PBE+D3", "calculation": "the dielectric response", "qualified_as": {"refractive index along c": "of the electrons alone, at long wavelengths; not at the measured wavelength", "refractive index in the basal plane": "of the electrons alone, at long wavelengths; not at the measured wavelength"}, "values": {"static permittivity along c": 7.35, "static permittivity in the basal plane": 9.51, "refractive index along c": 1.9, "refractive index in the basal plane": 2.03}, "minus_measured": {"static permittivity along c": 0.95, "static permittivity in the basal plane": 1.31}, "vCPU_hours": 0.19, "longest_run": "Our DFT code, PBE+D3 DFPT Γ-point phonons, permittivity and Born charges with their ground state (10 atoms, 5×5×5 k-mesh): 42 s on 16 vCPUs (Intel Xeon)"}, {"method": "revPBE+D3", "program": "our DFT code", "structure_from": "revPBE+D3", "calculation": "the dielectric response", "qualified_as": {"refractive index along c": "of the electrons alone, at long wavelengths; not at the measured wavelength", "refractive index in the basal plane": "of the electrons alone, at long wavelengths; not at the measured wavelength"}, "values": {"static permittivity along c": 7.26, "static permittivity in the basal plane": 9.47, "refractive index along c": 1.9, "refractive index in the basal plane": 2.03}, "minus_measured": {"static permittivity along c": 0.86, "static permittivity in the basal plane": 1.27}, "vCPU_hours": 0.14, "longest_run": "Our DFT code, revPBE+D3 DFPT Γ-point phonons, permittivity and Born charges with their ground state (10 atoms, 5×5×5 k-mesh): 31 s on 16 vCPUs (AMD EPYC)"}], "meta-GGAs": [{"method": "r²SCAN", "program": "our DFT code", "structure_from": "r²SCAN", "calculation": "the dielectric response", "qualified_as": {"refractive index along c": "of the electrons alone, at long wavelengths; not at the measured wavelength", "refractive index in the basal plane": "of the electrons alone, at long wavelengths; not at the measured wavelength"}, "values": {"static permittivity along c": 6.25, "static permittivity in the basal plane": 8.27, "refractive index along c": 1.77, "refractive index in the basal plane": 1.9}, "minus_measured": {"static permittivity along c": -0.15, "static permittivity in the basal plane": 0.07}, "vCPU_hours": 0.27, "longest_run": "Our DFT code, r²SCAN DFPT Γ-point phonons, permittivity and Born charges with their ground state (10 atoms, 5×5×5 k-mesh): 60 s on 16 vCPUs (AMD EPYC)"}, {"method": "r²SCAN", "program": "VASP 6.6.1", "structure_from": "r²SCAN", "calculation": "the dielectric response", "qualified_as": {"refractive index along c": "of the electrons alone, at long wavelengths; not at the measured wavelength", "refractive index in the basal plane": "of the electrons alone, at long wavelengths; not at the measured wavelength"}, "notes": ["VASP calculated the response to a field from finite fields, and the vibrations at Γ from displacements in r²SCAN, for the crystal as our DFT code relaxed it."], "values": {"static permittivity along c": 6.02, "static permittivity in the basal plane": 8.07, "refractive index along c": 1.76, "refractive index in the basal plane": 1.9}, "minus_measured": {"static permittivity along c": -0.38, "static permittivity in the basal plane": -0.13}}, {"method": "r²SCAN with independent particles and r²SCAN's gap, at 589 nm", "program": "our DFT code", "structure_from": "r²SCAN", "calculation": "an absorption spectrum", "qualified_as": {"refractive index": "a mean over directions; not at the measured wavelength"}, "values": {"refractive index": 2.06}, "vCPU_hours": 0.32, "longest_run": "Our DFT code, r²SCAN single point with independent-particle optics (10 atoms, 150 k-points, 30 empty bands): 4.6 min on 4 vCPUs (Intel Xeon)", "time_is_shared_with": ["r²SCAN with independent particles and r²SCAN's gap, at long wavelengths"]}, {"method": "r²SCAN with independent particles and r²SCAN's gap, at long wavelengths", "program": "our DFT code", "structure_from": "r²SCAN", "calculation": "an absorption spectrum", "qualified_as": {"refractive index": "a mean over directions; not at the measured wavelength"}, "values": {"refractive index": 2.0}, "vCPU_hours": 0.32, "longest_run": "Our DFT code, r²SCAN single point with independent-particle optics (10 atoms, 150 k-points, 30 empty bands): 4.6 min on 4 vCPUs (Intel Xeon)", "time_is_shared_with": ["r²SCAN with independent particles and r²SCAN's gap, at 589 nm"]}, {"method": "r²SCAN with spin–orbit coupling, by independent particles and with the shift to HSE06's gap, at 589 nm", "program": "our DFT code", "structure_from": "r²SCAN", "calculation": "an absorption spectrum with spin–orbit coupling", "qualified_as": {"refractive index": "a mean over directions; not at the measured wavelength"}, "values": {"refractive index": 1.97}, "vCPU_hours": 7.5, "longest_run": "Our DFT code, r²SCAN+SOC single point with independent-particle optics (10 atoms, 5×5×5 k-mesh, 25×25×25 k-mesh for the optics, 60 empty bands): 11 min on 32 vCPUs (AMD EPYC)", "time_is_shared_with": ["r²SCAN with spin–orbit coupling, by independent particles and with the shift to HSE06's gap, at long wavelengths"]}, {"method": "r²SCAN with spin–orbit coupling, by independent particles and with the shift to HSE06's gap, at long wavelengths", "program": "our DFT code", "structure_from": "r²SCAN", "calculation": "an absorption spectrum with spin–orbit coupling", "qualified_as": {"refractive index": "a mean over directions; not at the measured wavelength"}, "values": {"refractive index": 1.92}, "vCPU_hours": 7.5, "longest_run": "Our DFT code, r²SCAN+SOC single point with independent-particle optics (10 atoms, 5×5×5 k-mesh, 25×25×25 k-mesh for the optics, 60 empty bands): 11 min on 32 vCPUs (AMD EPYC)", "time_is_shared_with": ["r²SCAN with spin–orbit coupling, by independent particles and with the shift to HSE06's gap, at 589 nm"]}, {"method": "r²SCAN+D3", "program": "our DFT code", "structure_from": "r²SCAN+D3", "calculation": "the dielectric response", "qualified_as": {"refractive index along c": "of the electrons alone, at long wavelengths; not at the measured wavelength", "refractive index in the basal plane": "of the electrons alone, at long wavelengths; not at the measured wavelength"}, "values": {"static permittivity along c": 6.39, "static permittivity in the basal plane": 8.41, "refractive index along c": 1.8, "refractive index in the basal plane": 1.93}, "minus_measured": {"static permittivity along c": -0.01, "static permittivity in the basal plane": 0.21}, "vCPU_hours": 0.47, "longest_run": "Our DFT code, r²SCAN+D3 DFPT Γ-point phonons, permittivity and Born charges with their ground state (10 atoms, 5×5×5 k-mesh): 1.8 min on 16 vCPUs (Intel Xeon)"}, {"method": "r²SCAN+D4", "program": "our DFT code", "structure_from": "r²SCAN+D4", "calculation": "the dielectric response", "values": {"static permittivity along c": 6.37, "static permittivity in the basal plane": 8.38}, "minus_measured": {"static permittivity along c": -0.03, "static permittivity in the basal plane": 0.18}, "vCPU_hours": 0.53, "longest_run": "Our DFT code, r²SCAN+D4 finite-difference Γ-point phonons with their ground state (10 atoms, 5×5×5 k-mesh): 98 s on 16 vCPUs (AMD EPYC)", "time_is_shared_with": ["r²SCAN, of the electrons alone, at long wavelengths"]}, {"method": "r²SCAN+rVV10", "program": "our DFT code", "structure_from": "r²SCAN+rVV10", "calculation": "the dielectric response", "values": {"static permittivity along c": 6.42, "static permittivity in the basal plane": 8.46}, "minus_measured": {"static permittivity along c": 0.02, "static permittivity in the basal plane": 0.26}, "vCPU_hours": 1.7, "longest_run": "Our DFT code, r²SCAN+rVV10 finite-difference Γ-point phonons with their ground state (10 atoms, 5×5×5 k-mesh): 5.7 min on 16 vCPUs (AMD EPYC)", "time_is_shared_with": ["r²SCAN, of the electrons alone, at long wavelengths"]}, {"method": "r²SCAN, of the electrons alone, at long wavelengths", "program": "our DFT code", "structure_from": "r²SCAN+rVV10", "calculation": "the dielectric response", "qualified_as": {"refractive index along c": "not at the measured wavelength", "refractive index in the basal plane": "not at the measured wavelength"}, "values": {"refractive index along c": 1.8, "refractive index in the basal plane": 1.93}, "vCPU_hours": 1.7, "longest_run": "Our DFT code, r²SCAN+rVV10 finite-difference Γ-point phonons with their ground state (10 atoms, 5×5×5 k-mesh): 5.7 min on 16 vCPUs (AMD EPYC)", "time_is_shared_with": ["r²SCAN+rVV10"]}, {"method": "r²SCAN, of the electrons alone, at long wavelengths", "program": "our DFT code", "structure_from": "r²SCAN+D4", "calculation": "the dielectric response", "qualified_as": {"refractive index along c": "not at the measured wavelength", "refractive index in the basal plane": "not at the measured wavelength"}, "values": {"refractive index along c": 1.79, "refractive index in the basal plane": 1.92}, "vCPU_hours": 0.53, "longest_run": "Our DFT code, r²SCAN+D4 finite-difference Γ-point phonons with their ground state (10 atoms, 5×5×5 k-mesh): 98 s on 16 vCPUs (AMD EPYC)", "time_is_shared_with": ["r²SCAN+D4"]}, {"method": "r²SCAN, on the structure from r²SCAN, of the electrons alone, at long wavelengths", "program": "our DFT code", "structure_from": "r²SCAN", "calculation": "the electrons' response", "qualified_as": {"refractive index along c": "not at the measured wavelength", "refractive index in the basal plane": "not at the measured wavelength"}, "values": {"refractive index along c": 1.77, "refractive index in the basal plane": 1.9}, "vCPU_hours": 0.32, "longest_run": "Our DFT code, r²SCAN DFPT permittivity and Born charges with their ground state (10 atoms, 5×5×5 k-mesh): 70 s on 16 vCPUs (Intel Xeon)"}], "hybrid functionals": [{"method": "B3LYP", "program": "our DFT code", "structure_from": "B3LYP", "calculation": "the dielectric response", "qualified_as": {"refractive index along c": "of the electrons alone, at long wavelengths; not at the measured wavelength", "refractive index in the basal plane": "of the electrons alone, at long wavelengths; not at the measured wavelength"}, "values": {"static permittivity along c": 6.44, "static permittivity in the basal plane": 7.81, "refractive index along c": 1.67, "refractive index in the basal plane": 1.81}, "minus_measured": {"static permittivity along c": 0.04, "static permittivity in the basal plane": -0.39}, "vCPU_hours": 1.8, "longest_run": "Our DFT code, B3LYP DFPT Γ-point phonons with their ground state (10 atoms, 36 k-points): 3.4 min on 16 vCPUs (Intel Xeon)"}, {"method": "HSE06", "program": "our DFT code", "structure_from": "HSE06", "calculation": "the dielectric response", "qualified_as": {"refractive index along c": "of the electrons alone, at long wavelengths; not at the measured wavelength", "refractive index in the basal plane": "of the electrons alone, at long wavelengths; not at the measured wavelength"}, "values": {"static permittivity along c": 6.18, "static permittivity in the basal plane": 7.89, "refractive index along c": 1.69, "refractive index in the basal plane": 1.82}, "minus_measured": {"static permittivity along c": -0.22, "static permittivity in the basal plane": -0.31}, "vCPU_hours": 3.1, "longest_run": "Our DFT code, HSE06 DFPT permittivity and Born charges with their ground state (10 atoms, 3×3×3 k-mesh, 4×4×4 k-mesh for the field's response in a reduced basis, 384-point k-mesh for the sum of the electric susceptibility, 3×3×3 k-mesh for the exact exchange in that response): 6.6 min on 16 vCPUs (AMD EPYC)"}, {"method": "HSE06+D3", "program": "our DFT code", "structure_from": "HSE06+D3", "calculation": "the dielectric response", "qualified_as": {"refractive index along c": "of the electrons alone, at long wavelengths; not at the measured wavelength", "refractive index in the basal plane": "of the electrons alone, at long wavelengths; not at the measured wavelength"}, "values": {"static permittivity along c": 6.44, "static permittivity in the basal plane": 8.3, "refractive index along c": 1.77, "refractive index in the basal plane": 1.9}, "minus_measured": {"static permittivity along c": 0.04, "static permittivity in the basal plane": 0.1}, "vCPU_hours": 6.3, "longest_run": "Our DFT code, HSE06 DFPT permittivity and Born charges with their ground state (10 atoms, 3×3×3 k-mesh, 4×4×4 k-mesh for the field's response in a reduced basis, 8×8×8 k-mesh for the sum of the electric susceptibility, 3×3×3 k-mesh for the exact exchange in that response): 19 min on 16 vCPUs (Intel Xeon)"}, {"method": "HSE06, on the structure from r²SCAN, of the electrons alone, at long wavelengths", "program": "our DFT code", "structure_from": "r²SCAN", "calculation": "the electrons' response", "qualified_as": {"refractive index along c": "not at the measured wavelength", "refractive index in the basal plane": "not at the measured wavelength"}, "values": {"refractive index along c": 1.72, "refractive index in the basal plane": 1.86}, "vCPU_hours": 1.5, "longest_run": "Our DFT code, HSE06 DFPT permittivity and Born charges with their ground state (10 atoms, 3×3×3 k-mesh, 4×4×4 k-mesh for the field's response in a reduced basis, 8×8×8 k-mesh for the sum of the electric susceptibility, 3×3×3 k-mesh for the exact exchange in that response): 5.7 min on 16 vCPUs (AMD EPYC)"}, {"method": "HSEsol", "program": "our DFT code", "structure_from": "HSEsol", "calculation": "the dielectric response", "qualified_as": {"refractive index along c": "of the electrons alone, at long wavelengths; not at the measured wavelength", "refractive index in the basal plane": "of the electrons alone, at long wavelengths; not at the measured wavelength"}, "values": {"static permittivity along c": 6.44, "static permittivity in the basal plane": 8.21, "refractive index along c": 1.76, "refractive index in the basal plane": 1.89}, "minus_measured": {"static permittivity along c": 0.04, "static permittivity in the basal plane": 0.01}, "vCPU_hours": 3.4, "longest_run": "Our DFT code, HSEsol DFPT permittivity and Born charges with their ground state (10 atoms, 3×3×3 k-mesh, 4×4×4 k-mesh for the field's response in a reduced basis, 8×8×8 k-mesh for the sum of the electric susceptibility, 3×3×3 k-mesh for the exact exchange in that response): 8.4 min on 16 vCPUs (Intel Xeon)"}, {"method": "PBE0", "program": "our DFT code", "structure_from": "PBE0", "calculation": "the dielectric response", "qualified_as": {"refractive index along c": "of the electrons alone, at long wavelengths; not at the measured wavelength", "refractive index in the basal plane": "of the electrons alone, at long wavelengths; not at the measured wavelength"}, "values": {"static permittivity along c": 6.18, "static permittivity in the basal plane": 7.88, "refractive index along c": 1.69, "refractive index in the basal plane": 1.82}, "minus_measured": {"static permittivity along c": -0.22, "static permittivity in the basal plane": -0.32}, "vCPU_hours": 1.8, "longest_run": "Our DFT code, PBE0 DFPT Γ-point phonons with their ground state (10 atoms, 36 k-points): 3.4 min on 16 vCPUs (Intel Xeon)"}, {"method": "r²SCAN with independent particles and HSE06's gap, at 589 nm", "program": "our DFT code", "structure_from": "r²SCAN", "calculation": "an absorption spectrum", "qualified_as": {"refractive index": "a mean over directions; not at the measured wavelength"}, "values": {"refractive index": 1.96}, "vCPU_hours": 0.6, "longest_run": "Our DFT code, r²SCAN single point with independent-particle optics (10 atoms, 150 k-points, 30 empty bands): 4.8 min on 4 vCPUs (Intel Xeon)", "time_is_shared_with": ["r²SCAN with independent particles and HSE06's gap, at long wavelengths"]}, {"method": "r²SCAN with independent particles and HSE06's gap, at long wavelengths", "program": "our DFT code", "structure_from": "r²SCAN", "calculation": "an absorption spectrum", "qualified_as": {"refractive index": "a mean over directions; not at the measured wavelength"}, "values": {"refractive index": 1.92}, "vCPU_hours": 0.6, "longest_run": "Our DFT code, r²SCAN single point with independent-particle optics (10 atoms, 150 k-points, 30 empty bands): 4.8 min on 4 vCPUs (Intel Xeon)", "time_is_shared_with": ["r²SCAN with independent particles and HSE06's gap, at 589 nm"]}, {"method": "r²SCAN0", "program": "our DFT code", "structure_from": "r²SCAN0", "calculation": "the dielectric response", "qualified_as": {"refractive index along c": "of the electrons alone, at long wavelengths; not at the measured wavelength", "refractive index in the basal plane": "of the electrons alone, at long wavelengths; not at the measured wavelength"}, "values": {"static permittivity along c": 5.85, "static permittivity in the basal plane": 7.6, "refractive index along c": 1.69, "refractive index in the basal plane": 1.81}, "minus_measured": {"static permittivity along c": -0.55, "static permittivity in the basal plane": -0.6}, "vCPU_hours": 2.1, "longest_run": "Our DFT code, r²SCAN0 DFPT Γ-point phonons with their ground state (10 atoms, 36 k-points): 3.8 min on 16 vCPUs (AMD EPYC)"}, {"method": "r²SCANh", "program": "our DFT code", "structure_from": "r²SCANh", "calculation": "the dielectric response", "qualified_as": {"refractive index along c": "of the electrons alone, at long wavelengths; not at the measured wavelength", "refractive index in the basal plane": "of the electrons alone, at long wavelengths; not at the measured wavelength"}, "values": {"static permittivity along c": 6.08, "static permittivity in the basal plane": 7.96, "refractive index along c": 1.73, "refractive index in the basal plane": 1.85}, "minus_measured": {"static permittivity along c": -0.32, "static permittivity in the basal plane": -0.24}, "vCPU_hours": 2.7, "longest_run": "Our DFT code, r²SCANh DFPT Γ-point phonons with their ground state (10 atoms, 36 k-points): 7.0 min on 16 vCPUs (Intel Xeon)"}], "GW and the Bethe–Salpeter equation": [{"method": "r²SCAN with independent particles and G₀W₀'s gap, at 589 nm", "program": "our DFT code", "structure_from": "r²SCAN", "calculation": "an absorption spectrum", "qualified_as": {"refractive index": "a mean over directions; not at the measured wavelength"}, "notes": ["A shift to G₀W₀'s gap, with no excitons to draw the absorption back down, tends to make the index and its dispersion too low, most where the gap is wide."], "values": {"refractive index": 1.88}, "vCPU_hours": 3.0, "longest_run": "Our DFT code, G₀W₀@r²SCAN quasiparticle energies with their ground state (10 atoms, 6 k-points, 1,310 bands, 260 eV screening cutoff): 12 min on 4 vCPUs (Intel Xeon)", "time_is_shared_with": ["r²SCAN with independent particles and G₀W₀'s gap, at long wavelengths"]}, {"method": "r²SCAN with independent particles and G₀W₀'s gap, at long wavelengths", "program": "our DFT code", "structure_from": "r²SCAN", "calculation": "an absorption spectrum", "qualified_as": {"refractive index": "a mean over directions; not at the measured wavelength"}, "notes": ["A shift to G₀W₀'s gap, with no excitons to draw the absorption back down, tends to make the index and its dispersion too low, most where the gap is wide."], "values": {"refractive index": 1.85}, "vCPU_hours": 3.0, "longest_run": "Our DFT code, G₀W₀@r²SCAN quasiparticle energies with their ground state (10 atoms, 6 k-points, 1,310 bands, 260 eV screening cutoff): 12 min on 4 vCPUs (Intel Xeon)", "time_is_shared_with": ["r²SCAN with independent particles and G₀W₀'s gap, at 589 nm"]}]}}